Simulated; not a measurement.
{"formula": "InAs", "space_group": "F-43m", "property": "permittivity and refractive index", "units": {}, "notes": ["A static permittivity can change greatly with temperature where a phonon is soft.", "An index that is measured with visible or near-infrared light lies above its long-wavelength limit, and the more so the nearer the light is to the gap.", "The starting structure is a measured one from the Crystallography Open Database, with 2 atoms in the primitive cell.", "A method without structure_from relaxed the crystal itself. Its time sums all of its runs on this crystal, with any search of magnetic orders. A method with structure_from starts from that ground state, whose runs its time leaves out, and so does one with relaxed_again_from, which then relaxes the crystal by its own method. Runs on elements and free atoms, which many crystals share, are mostly left out too. Machines differ, so like runs' times can differ severalfold. K-points are counted before symmetry."], "measured": [{"quantity": "static permittivity", "value": 15.15, "conditions": "at 4 K, by infrared spectroscopy", "source": "quoted by Young and Frederikse, Journal of Physical and Chemical Reference Data, 1973"}, {"quantity": "electronic permittivity", "value": 12.25, "conditions": "at 300 K", "source": "quoted by Skelton et al., arXiv:2005.00277, 2020"}, {"quantity": "refractive index", "value": 3.42, "conditions": "for light of 10 μm", "source": "quoted by Durvasula and Murarka, GACIAC HB-84-01, 1984"}], "calculated": {"hybrid functionals": [{"method": "HSE06", "program": "dft", "structure_from": "HSE06", "calculation": "the dielectric response", "qualified_as": {"refractive index": "of the electrons alone, at long wavelengths"}, "values": {"static permittivity": 15.2, "electronic permittivity": 12.3, "refractive index": 3.51}, "minus_measured": {"static permittivity": 0.0, "electronic permittivity": 0.1, "refractive index": 0.09}, "vCPU_hours": 1.3, "longest_run": "HSE06 DFPT Γ-point phonons with their ground state (2 atoms, 9×9×9 k-mesh): 2.0 min on 32 vCPUs (Intel Xeon)"}, {"method": "HSE06", "program": "dft", "structure_from": "r²SCAN+rVV10", "calculation": "the electrons' response", "qualified_as": {"electronic permittivity": "on the structure from r²SCAN+rVV10", "refractive index": "on the structure from r²SCAN+rVV10, of the electrons alone, at long wavelengths"}, "values": {"electronic permittivity": 11.9, "refractive index": 3.46}, "minus_measured": {"electronic permittivity": -0.3, "refractive index": 0.04}, "vCPU_hours": 0.19, "longest_run": "HSE06 DFPT permittivity and Born charges with their ground state (2 atoms, 5×5×5 k-mesh, 8×8×8 non-uniform k-mesh for the field's response in a reduced basis, 3×3×3 k-mesh for the exact exchange in that response): 38 s on 16 vCPUs (AMD EPYC)"}, {"method": "HSE06+D3", "program": "dft", "structure_from": "HSE06+D3", "calculation": "the dielectric response", "qualified_as": {"refractive index": "of the electrons alone, at long wavelengths"}, "values": {"static permittivity": 13.8, "electronic permittivity": 11.3, "refractive index": 3.36}, "minus_measured": {"static permittivity": -1.3, "electronic permittivity": -0.9, "refractive index": -0.06}, "vCPU_hours": 0.58, "longest_run": "HSE06+D3 DFPT Γ-point phonons with their ground state (2 atoms, 9×9×9 k-mesh): 44 s on 32 vCPUs (AMD EPYC)"}, {"method": "HSEsol", "program": "dft", "structure_from": "HSEsol", "calculation": "the dielectric response", "qualified_as": {"refractive index": "of the electrons alone, at long wavelengths"}, "values": {"static permittivity": 14.7, "electronic permittivity": 12.1, "refractive index": 3.48}, "minus_measured": {"static permittivity": -0.5, "electronic permittivity": -0.2, "refractive index": 0.06}, "vCPU_hours": 0.84, "longest_run": "HSEsol DFPT Γ-point phonons with their ground state (2 atoms, 9×9×9 k-mesh): 74 s on 32 vCPUs (Intel Xeon)"}]}, "without_a_value": [{"methods": ["an absorption spectrum", "an absorption spectrum (gap: G0W0)", "an absorption spectrum (gap: own)"], "why": "It ran, and gave no value of this that we count. Its report says: The unshifted direct gap is under 0.15 eV. The dipoles grow as one over that gap, and a shift doesn't shrink them, so the absorption near the edge can be far too high. These values therefore don't count as results."}, {"methods": ["the dielectric response, on r²SCAN+rVV10"], "why": "It ran, and gave no value of this that we count. Its report says: This tool's values are printed only as calculated, and are too unsure to count as results. In r²SCAN+rVV10 the least direct gap is only 0.13 eV, which is under the limit that we set for relying on the response to a field."}, {"methods": ["a repeat of the dielectric response, on r²SCAN+rVV10"], "why": "It ran, and gave no value of this that we count. Its report says: In r²SCAN+rVV10 the least direct gap is only 0.13 eV, which is under the limit that we set for relying on the response to a field."}, {"methods": ["the dielectric response, on PBE0", "the dielectric response, on r²SCANh", "the dielectric response, on r²SCAN0"], "why": "It ran, and gave no value of this that we count. Its report says: This tool's values are printed only as calculated, and are too unsure to count as results. The response to a field didn't converge with the k-points of our usual mesh, nor with those of a finer one."}, {"methods": ["the dielectric response, on B3LYP"], "why": "Our set-up doesn't run it: A permittivity needs an insulator, and this crystal has no gap, or almost none. That goes by its ground state in B3LYP, whose gap is unsettled, and not by the real crystal."}, {"methods": ["the dielectric response, on LDA"], "why": "Our set-up doesn't run it: A permittivity needs an insulator, and this crystal has no gap, or almost none. That goes by its ground state in LDA, and not by the real crystal."}, {"methods": ["the dielectric response, on PBEsol"], "why": "Our set-up doesn't run it: A permittivity needs an insulator, and this crystal has no gap, or almost none. That goes by its ground state in PBEsol, and not by the real crystal."}, {"methods": ["the dielectric response, on RPBE"], "why": "Our set-up doesn't run it: A permittivity needs an insulator, and this crystal has no gap, or almost none. That goes by its ground state in RPBE, and not by the real crystal."}, {"methods": ["the dielectric response, on revPBE"], "why": "Our set-up doesn't run it: A permittivity needs an insulator, and this crystal has no gap, or almost none. That goes by its ground state in revPBE, and not by the real crystal."}, {"methods": ["the dielectric response, on BLYP"], "why": "Our set-up doesn't run it: A permittivity needs an insulator, and this crystal has no gap, or almost none. That goes by its ground state in BLYP, and not by the real crystal."}, {"methods": ["the dielectric response, on revPBE+D3"], "why": "Our set-up doesn't run it: A permittivity needs an insulator, and this crystal has no gap, or almost none. That goes by its ground state in revPBE+D3, and not by the real crystal."}, {"methods": ["the dielectric response, on r²SCAN"], "why": "It ran, and gave no value of this that we count. Its report says: This tool's values are printed only as calculated, and are too unsure to count as results. In r²SCAN the gap is only 0.08 eV, which is under the limit that we set for relying on the response to a field."}, {"methods": ["the dielectric response, on r²SCAN+D3"], "why": "It ran, and gave no value of this that we count. Its report says: This tool's values are printed only as calculated, and are too unsure to count as results. In r²SCAN+D3 the least direct gap is only 0.16 eV, which is under the limit that we set for relying on the response to a field."}, {"methods": ["the dielectric response, on r²SCAN+D4"], "why": "It ran, and gave no value of this that we count. Its report says: This tool's values are printed only as calculated, and are too unsure to count as results. In r²SCAN+D4 the least direct gap is only 0.14 eV, which is under the limit that we set for relying on the response to a field."}, {"methods": ["the electrons' response (functional: pbesol)"], "why": "It ran, and gave no value of this that we count. Its report says: Electronic permittivity: no result. In PBEsol the crystal has no gap, or almost none, and so no permittivity."}, {"methods": ["the electrons' response (functional: r2scan)"], "why": "It ran, and gave no value of this that we count. Its report says: This tool's values are printed only as calculated, and are too unsure to count as results. In r²SCAN the least direct gap is under 0.3 eV, which is the limit that we set for relying on the response to a field."}, {"methods": ["an absorption spectrum with spin–orbit coupling"], "why": "It ran, and gave no value of this that we count."}, {"methods": ["the dielectric response, on PBE"], "why": "Our set-up doesn't run it: A permittivity needs an insulator, and this crystal has no gap, or almost none. That goes by its ground state in PBE, and not by the real crystal."}, {"methods": ["the dielectric response, on PBE+D3"], "why": "Our set-up doesn't run it: A permittivity needs an insulator, and this crystal has no gap, or almost none. That goes by its ground state in PBE+D3, and not by the real crystal."}]}